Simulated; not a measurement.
{"formula": "ZrSiO4", "space_group": "I4_1/amd", "property": "thermal expansion", "units": {"linear thermal expansion": "10⁻⁶/K", "linear thermal expansion along c": "10⁻⁶/K", "linear thermal expansion in the basal plane": "10⁻⁶/K"}, "notes": ["The starting structure is a measured one from the Crystallography Open Database, with 12 atoms in the primitive cell.", "A method without structure_from relaxed the crystal itself. Its time sums all of its runs on this crystal, with any search of magnetic orders. A method with structure_from starts from that ground state, whose runs its time leaves out, and so does one with relaxed_again_from, which then relaxes the crystal by its own method. Runs on elements and free atoms, which many crystals share, are mostly left out too. Machines differ, so like runs' times can differ severalfold. K-points are counted before symmetry."], "notes_on_several_methods": [{"methods": "all", "note": "This first-order formula was chosen here over the full quasi-harmonic one because it matched measured expansions better, and this crystal may have been among those compared."}, {"methods": ["PBEsol, quasi-harmonic to first order, at 300 K, on the crystal relaxed again in that", "r²SCAN, quasi-harmonic to first order, at 300 K"], "note": "Learned potentials only chose its wavevectors and screened its stability."}], "measured": [{"quantity": "linear thermal expansion", "value": 3.4, "conditions": "at 298 K, by diffraction, on a powder", "source": "assessed by Ehlers et al., American Mineralogist, 2022"}, {"quantity": "linear thermal expansion along c", "value": 4.9, "conditions": "along c, at 298 K, by diffraction, on a powder", "source": "assessed by Ehlers et al., American Mineralogist, 2022"}, {"quantity": "linear thermal expansion in the basal plane", "value": 2.6, "conditions": "in the basal plane, at 298 K, by diffraction, on a powder", "source": "assessed by Ehlers et al., American Mineralogist, 2022"}], "calculated": {"learned potentials": [{"method": "PET-MAD, quasi-harmonic to first order, on a structure that the potential relaxed and DFT didn't, at 300 K", "program": "the learned potential PET-MAD", "relaxed_again_from": "r²SCAN", "calculation": "quasi-harmonic phonons in a learned potential", "qualified_as": {"linear thermal expansion": "a mean over directions"}, "values": {"linear thermal expansion": 3.23, "linear thermal expansion along c": 4.01, "linear thermal expansion in the basal plane": 2.85}, "minus_measured": {"linear thermal expansion": -0.17, "linear thermal expansion along c": -0.89, "linear thermal expansion in the basal plane": 0.25}, "vCPU_hours": 0.14, "longest_run": "The learned potential PET-MAD, relaxation, and quasi-harmonic phonons in supercells (12-atom unit cell): 2.0 min on 4 vCPUs (AMD EPYC)", "notes_on_the_results": {"notes": ["The axes are those of its cell in I4_1/amd, with a = 6.62 and c = 5.99 Å. The values along them are very unsure: the length of our pulls alone can part two equivalent directions by 10 × 10⁻⁶/K, as it did when hcp Zr was treated as orthorhombic. It leaves out electrons, spins, defects, melting and other changes of phase, and any anharmonicity beyond the modes' shift with strain."]}}, {"method": "PET-OMAD, quasi-harmonic to first order, on a structure that the potential relaxed and DFT didn't, at 300 K", "program": "the learned potential PET-OMAD", "relaxed_again_from": "r²SCAN", "calculation": "quasi-harmonic phonons in a learned potential", "qualified_as": {"linear thermal expansion": "a mean over directions"}, "values": {"linear thermal expansion": 2.95, "linear thermal expansion along c": 4.21, "linear thermal expansion in the basal plane": 2.32}, "minus_measured": {"linear thermal expansion": -0.45, "linear thermal expansion along c": -0.69, "linear thermal expansion in the basal plane": -0.28}, "vCPU_hours": 0.1, "longest_run": "The learned potential PET-OMAD, relaxation, and quasi-harmonic phonons in supercells (12-atom unit cell): 85 s on 4 vCPUs (AMD EPYC)", "notes_on_the_results": {"notes": ["The axes are those of its cell in I4_1/amd, with a = 6.61 and c = 5.98 Å. The values along them are very unsure: the length of our pulls alone can part two equivalent directions by 10 × 10⁻⁶/K, as it did when hcp Zr was treated as orthorhombic."]}}, {"method": "PET-OMat, quasi-harmonic to first order, on a structure that the potential relaxed and DFT didn't, at 300 K", "program": "the learned potential PET-OMat", "relaxed_again_from": "r²SCAN", "calculation": "quasi-harmonic phonons in a learned potential", "qualified_as": {"linear thermal expansion": "a mean over directions"}, "values": {"linear thermal expansion": 3.47, "linear thermal expansion along c": 4.05, "linear thermal expansion in the basal plane": 3.18}, "minus_measured": {"linear thermal expansion": 0.07, "linear thermal expansion along c": -0.85, "linear thermal expansion in the basal plane": 0.58}, "vCPU_hours": 0.11, "longest_run": "The learned potential PET-OMat, relaxation, and quasi-harmonic phonons in supercells (12-atom unit cell): 87 s on 4 vCPUs (AMD EPYC)", "notes_on_the_results": {"notes": ["The axes are those of its cell in I4_1/amd, with a = 6.67 and c = 6.04 Å. The values along them are very unsure: the length of our pulls alone can part two equivalent directions by 10 × 10⁻⁶/K, as it did when hcp Zr was treated as orthorhombic. It leaves out electrons, spins, defects, melting and other changes of phase, and any anharmonicity beyond the modes' shift with strain."]}}], "GGAs": [{"method": "PBEsol, quasi-harmonic to first order, at 300 K, on the crystal relaxed again in that", "program": "The DFT code; the learned potential PET-OMAD; the learned potential PET-MAD; the learned potential PET-OMat", "relaxed_again_from": "r²SCAN", "calculation": "quasi-harmonic phonons", "qualified_as": {"linear thermal expansion": "a mean over directions"}, "caution": "Some of these results are doubtful; see the notes after them.", "values": {"linear thermal expansion": 2.79, "linear thermal expansion along c": 4.46, "linear thermal expansion in the basal plane": 1.95}, "minus_measured": {"linear thermal expansion": -0.61, "linear thermal expansion along c": -0.44, "linear thermal expansion in the basal plane": -0.65}, "vCPU_hours": 4.3, "longest_run": "PBEsol single point (48 atoms, 16 k-points): 51 s on 4 vCPUs (Intel Xeon)", "notes_on_the_results": {"notes": ["At 100 K these wavevectors give 0.6, which may be far off, since they stand poorly for the lowest modes."]}}, {"method": "PBEsol, quasi-harmonic to first order, at 300 K, on the crystal relaxed again in that", "program": "The DFT code; the learned potential PET-OMAD; the learned potential PET-MAD; the learned potential PET-OMat", "relaxed_again_from": "r²SCAN", "calculation": "quasi-harmonic phonons", "qualified_as": {"linear thermal expansion": "a mean over directions"}, "values": {"linear thermal expansion": 2.77}, "minus_measured": {"linear thermal expansion": -0.63}, "vCPU_hours": 1.2, "longest_run": "PBEsol relaxation (12 atoms, 4×4×4 k-mesh, 7 steps): 25 s on 4 vCPUs (Intel Xeon)"}], "meta-GGAs": [{"method": "r²SCAN, quasi-harmonic to first order, at 300 K", "program": "The DFT code; the learned potential PET-OMAD; the learned potential PET-MAD; the learned potential PET-OMat", "structure_from": "r²SCAN", "calculation": "quasi-harmonic phonons", "qualified_as": {"linear thermal expansion": "a mean over directions"}, "caution": "Some of these results are doubtful; see the notes after them.", "values": {"linear thermal expansion": 2.86, "linear thermal expansion along c": 4.19, "linear thermal expansion in the basal plane": 2.2}, "minus_measured": {"linear thermal expansion": -0.54, "linear thermal expansion along c": -0.71, "linear thermal expansion in the basal plane": -0.4}, "vCPU_hours": 9.3, "longest_run": "r²SCAN single point (24 atoms, 32 k-points): 74 s on 4 vCPUs (Intel Xeon)", "notes_on_the_results": {"notes": ["At 100 K these wavevectors give 0.7, which may be far off, since they stand poorly for the lowest modes."]}}, {"method": "r²SCAN, quasi-harmonic to first order, at 300 K", "program": "The DFT code; the learned potential PET-OMAD; the learned potential PET-MAD; the learned potential PET-OMat", "structure_from": "r²SCAN", "calculation": "quasi-harmonic phonons", "qualified_as": {"linear thermal expansion": "a mean over directions"}, "values": {"linear thermal expansion": 2.85}, "minus_measured": {"linear thermal expansion": -0.55}, "vCPU_hours": 2.8, "longest_run": "r²SCAN single point (48 atoms, 3×3×3 k-mesh): 42 s on 16 vCPUs (Intel Xeon)"}]}}